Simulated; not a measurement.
{"formula": "EuPO4", "space_group": "P2_1/c", "property": "formation and cohesive energy", "units": {"formation energy": "eV per atom"}, "notes": ["A measured enthalpy of formation is usually for about 298 K, and from the elements in their standard states. It includes zero-point motion and the heat that the compound and its elements take up from 0 K, which a calculated formation energy leaves out.", "The measured volume is a single paper's, mostly at room temperature, and other papers' can differ from it by 1 or 2%.", "The starting structure is a measured one from the Crystallography Open Database, with 24 atoms in the primitive cell.", "Each ground state has the lowest of a few collinear magnetic orders, which needn't be the real crystal's.", "A method without structure_from relaxed the crystal itself. Its time sums all of its runs on this crystal, with any search of magnetic orders. A method with structure_from starts from that ground state, whose runs its time leaves out, and so does one with relaxed_again_from, which then relaxes the crystal by its own method. Runs on elements and free atoms, which many crystals share, are mostly left out too. Machines differ, so like runs' times can differ severalfold. K-points are counted before symmetry."], "notes_on_several_methods": [{"methods": ["LDA", "BLYP", "PBE", "PBEsol", "revPBE", "RPBE", "BEEF-vdW", "optB86b-vdW", "optB88-vdW", "PBE+D3", "rev-vdW-DF2", "revPBE+D3", "rVV10", "vdW-DF-cx", "vdW-DF2", "vdW-DF3-opt2"], "note": "The ground state's runs didn't search the filling of the open d or f shell, so a state of lower energy, perhaps with a gap, may have been missed."}], "measured": [{"quantity": "enthalpy of formation", "value": -3.231, "conditions": "at 298 K, by drop solution calorimetry, taken here to be of the form with space group P2_1/c", "source": "Shelyug et al., Frontiers in Chemistry, 2018", "remark": "Measured enthalpies take phosphorus as white or red, and white lies well above the black form that is calculated."}], "calculated": {"the local density approximation": [{"method": "LDA", "program": "our DFT code", "notes": ["Its PAW files were made for PBE, and in tests two programs' LDA formation energies typically differed by 0.01 eV per atom, and by 0.02 in oxides."], "values": {"formation energy": -3.101}, "minus_measured": {"formation energy": 0.13}, "volume_above_measured_percent": -3.1, "magnetic_order": "ferromagnetic", "vCPU_hours": 3.4, "longest_run": "Our DFT code, LDA single point (48 atoms, 160 k-points, spin-polarised): 2.0 min on 16 vCPUs (Intel Xeon)"}], "GGAs": [{"method": "BLYP", "program": "our DFT code", "values": {"formation energy": -2.73}, "minus_measured": {"formation energy": 0.501}, "volume_above_measured_percent": 9.2, "magnetic_order": "ferromagnetic", "vCPU_hours": 2.6, "longest_run": "Our DFT code, BLYP single point (24 atoms, 300 k-points, spin-polarised): 65 s on 16 vCPUs (Intel Xeon)"}, {"method": "PBE", "program": "our DFT code", "values": {"formation energy": -2.692}, "minus_measured": {"formation energy": 0.539}, "volume_above_measured_percent": 5.7, "magnetic_order": "ferromagnetic", "vCPU_hours": 4.2, "longest_run": "Our DFT code, PBE relaxation (48 atoms, 72 k-points, spin-polarised, 5 steps): 2.3 min on 16 vCPUs (Intel Xeon)"}, {"method": "PBEsol", "program": "our DFT code", "values": {"formation energy": -2.81}, "minus_measured": {"formation energy": 0.421}, "volume_above_measured_percent": 0.7, "magnetic_order": "ferromagnetic", "vCPU_hours": 3.6, "longest_run": "Our DFT code, PBEsol single point with band energies (24 atoms, 320 k-points, bands at 246 k-points, spin-polarised): 1.7 min on 16 vCPUs (Intel Xeon)"}, {"method": "revPBE", "program": "our DFT code", "values": {"formation energy": -2.518}, "minus_measured": {"formation energy": 0.713}, "volume_above_measured_percent": 9.3, "magnetic_order": "ferromagnetic", "vCPU_hours": 3.7, "longest_run": "Our DFT code, revPBE single point (48 atoms, 144 k-points, spin-polarised): 2.8 min on 16 vCPUs (Intel Xeon)"}, {"method": "RPBE", "program": "our DFT code", "values": {"formation energy": -2.501}, "minus_measured": {"formation energy": 0.73}, "volume_above_measured_percent": 10.7, "magnetic_order": "ferromagnetic", "vCPU_hours": 3.3, "longest_run": "Our DFT code, RPBE single point (48 atoms, 144 k-points, spin-polarised): 89 s on 16 vCPUs (AMD EPYC)", "notes_on_the_results": {"notes": ["Its formation energy is from hcp Eu (space group P6_3/mmc, ferromagnetic in RPBE; RPBE puts this form 24 meV per atom lower than bcc Eu), black P (space group Cmce; measured enthalpies usually start from red P or else from white P, which lies higher) and O₂ molecules."]}}], "GGAs with dispersion forces": [{"method": "BEEF-vdW", "program": "VASP 6.6.1", "values": {"formation energy": -2.678}, "minus_measured": {"formation energy": 0.553}, "volume_above_measured_percent": 8.4, "magnetic_order": "ferromagnetic", "notes_on_the_results": {"notes": ["Its formation energy is from distorted bcc Eu (space group Cmme, antiferromagnetic in BEEF-vdW), black P (space group Cmce; measured enthalpies usually start from red P or else from white P, which lies higher) and O₂ molecules."]}}, {"method": "optB86b-vdW", "program": "VASP 6.6.1", "values": {"formation energy": -2.878}, "minus_measured": {"formation energy": 0.353}, "volume_above_measured_percent": 2.4, "magnetic_order": "ferromagnetic"}, {"method": "optB88-vdW", "program": "VASP 6.6.1", "values": {"formation energy": -2.925}, "minus_measured": {"formation energy": 0.306}, "volume_above_measured_percent": 3.4, "magnetic_order": "ferromagnetic", "notes_on_the_results": {"notes": ["Its formation energy is from bcc Eu (space group Im-3m, antiferromagnetic in optB88-vdW), black P (space group Cmce; measured enthalpies usually start from red P or else from white P, which lies higher) and O₂ molecules."]}}, {"method": "PBE+D3", "program": "our DFT code", "values": {"formation energy": -2.779}, "minus_measured": {"formation energy": 0.452}, "volume_above_measured_percent": 2.8, "magnetic_order": "ferromagnetic", "vCPU_hours": 3.5, "longest_run": "Our DFT code, PBE+D3 relaxation (48 atoms, 72 k-points, spin-polarised, 5 steps): 95 s on 16 vCPUs (AMD EPYC)"}, {"method": "rev-vdW-DF2", "program": "VASP 6.6.1", "values": {"formation energy": -2.859}, "minus_measured": {"formation energy": 0.372}, "volume_above_measured_percent": 2.7, "magnetic_order": "ferromagnetic", "notes_on_the_results": {"notes": ["Its formation energy is from bcc Eu (space group Im-3m, antiferromagnetic in rev-vdW-DF2), black P (space group Cmce; measured enthalpies usually start from red P or else from white P, which lies higher) and O₂ molecules."]}}, {"method": "revPBE+D3", "program": "our DFT code", "values": {"formation energy": -2.685}, "minus_measured": {"formation energy": 0.546}, "volume_above_measured_percent": 3.2, "magnetic_order": "ferromagnetic", "vCPU_hours": 3.4, "longest_run": "Our DFT code, revPBE+D3 single point with band energies (24 atoms, 320 k-points, bands at 240 k-points, spin-polarised): 89 s on 16 vCPUs (Intel Xeon)"}, {"method": "rVV10", "program": "VASP 6.6.1", "values": {"formation energy": -2.876}, "minus_measured": {"formation energy": 0.355}, "volume_above_measured_percent": 4.4, "magnetic_order": "ferromagnetic", "notes_on_the_results": {"notes": ["Its formation energy is from bcc Eu (space group Im-3m, antiferromagnetic in rVV10), black P (space group Cmce; measured enthalpies usually start from red P or else from white P, which lies higher) and O₂ molecules."]}}, {"method": "vdW-DF-cx", "program": "VASP 6.6.1", "values": {"formation energy": -2.835}, "minus_measured": {"formation energy": 0.396}, "volume_above_measured_percent": 1.4, "magnetic_order": "ferromagnetic", "notes_on_the_results": {"notes": ["Its formation energy is from bcc Eu (space group Im-3m, antiferromagnetic in vdW-DF-cx), black P (space group Cmce; measured enthalpies usually start from red P or else from white P, which lies higher) and O₂ molecules."]}}, {"method": "vdW-DF2", "program": "VASP 6.6.1", "values": {"formation energy": -2.876}, "minus_measured": {"formation energy": 0.355}, "volume_above_measured_percent": 9.9, "magnetic_order": "ferromagnetic", "notes_on_the_results": {"notes": ["Its formation energy is from bcc Eu (space group Im-3m, antiferromagnetic in vdW-DF2), black P (space group Cmce; measured enthalpies usually start from red P or else from white P, which lies higher) and O₂ molecules."]}}, {"method": "vdW-DF3-opt2", "program": "VASP 6.6.1", "values": {"formation energy": -2.897}, "minus_measured": {"formation energy": 0.334}, "volume_above_measured_percent": 2.1, "magnetic_order": "ferromagnetic", "notes_on_the_results": {"notes": ["Its formation energy is from bcc Eu (space group Im-3m, antiferromagnetic in vdW-DF3-opt2), black P (space group Cmce; measured enthalpies usually start from red P or else from white P, which lies higher) and O₂ molecules."]}}], "meta-GGAs": [{"method": "LAK", "program": "VASP 6.6.1", "values": {"formation energy": -2.968}, "minus_measured": {"formation energy": 0.263}, "volume_above_measured_percent": 3.4, "magnetic_order": "ferromagnetic, undecided", "notes_on_the_results": {"notes": ["Its formation energy is from hcp Eu (space group P6_3/mmc, ferromagnetic in LAK; LAK puts this form 55 meV per atom lower than bcc Eu), black P (space group Cmce; measured enthalpies usually start from red P or else from white P, which lies higher) and O₂ molecules."]}}, {"method": "r²SCAN", "program": "our DFT code", "values": {"formation energy": -2.972}, "minus_measured": {"formation energy": 0.259}, "volume_above_measured_percent": 1.3, "magnetic_order": "ferromagnetic", "vCPU_hours": 2.0, "longest_run": "Our DFT code, r²SCAN relaxation (24 atoms, 72 k-points, spin-polarised, 6 steps): 55 s on 16 vCPUs (Intel Xeon)"}, {"method": "r²SCAN", "program": "VASP 6.6.1", "values": {"formation energy": -2.983}, "minus_measured": {"formation energy": 0.248}, "volume_above_measured_percent": 1.3, "magnetic_order": "ferromagnetic, undecided"}, {"method": "r²SCAN+D3", "program": "our DFT code", "values": {"formation energy": -3.02}, "minus_measured": {"formation energy": 0.211}, "volume_above_measured_percent": 0.1, "magnetic_order": "ferromagnetic", "vCPU_hours": 2.0, "longest_run": "Our DFT code, r²SCAN+D3 single point (24 atoms, 144 k-points, spin-polarised): 56 s on 16 vCPUs (AMD EPYC)"}, {"method": "r²SCAN+D4", "program": "our DFT code", "values": {"formation energy": -3.024}, "minus_measured": {"formation energy": 0.207}, "volume_above_measured_percent": 0.3, "magnetic_order": "ferromagnetic", "vCPU_hours": 2.4, "longest_run": "Our DFT code, r²SCAN+D4 single point with band energies (24 atoms, 144 k-points, bands at 163 k-points, spin-polarised): 94 s on 16 vCPUs (Intel Xeon)"}, {"method": "r²SCAN+rVV10", "program": "our DFT code", "values": {"formation energy": -3.043}, "minus_measured": {"formation energy": 0.188}, "volume_above_measured_percent": -0.1, "magnetic_order": "ferromagnetic", "vCPU_hours": 2.5, "longest_run": "Our DFT code, r²SCAN+rVV10 single point (24 atoms, 144 k-points, spin-polarised): 76 s on 16 vCPUs (Intel Xeon)"}], "hybrid functionals": [{"method": "B3LYP", "program": "our DFT code", "values": {"formation energy": -2.923}, "minus_measured": {"formation energy": 0.308}, "volume_above_measured_percent": 3.8, "magnetic_order": "ferromagnetic, undecided", "vCPU_hours": 99, "longest_run": "Our DFT code, B3LYP relaxation (48 atoms, 12 k-points, spin-polarised, 8 steps): 2.0 h on 32 vCPUs (Intel Xeon)", "notes_on_the_results": {"notes": ["Its formation energy is from distorted bcc Eu (space group Cmme, antiferromagnetic in the lowest state that our search found in B3LYP), black P (space group Cmce; measured enthalpies start from red P or else from white P, which lies higher) and O₂ molecules."]}}, {"method": "HSE06", "program": "our DFT code", "values": {"formation energy": -2.859}, "minus_measured": {"formation energy": 0.372}, "volume_above_measured_percent": 1.1, "magnetic_order": "ferromagnetic, undecided", "vCPU_hours": 15, "longest_run": "Our DFT code, HSE06 single point (48 atoms, 12 k-points, spin-polarised): 13 min on 32 vCPUs (AMD EPYC)", "notes_on_the_results": {"notes": ["Its formation energy is from distorted bcc Eu (space group Cmme, antiferromagnetic in the lowest state that our search found in HSE06), black P (space group Cmce; measured enthalpies start from red P or else from white P, which lies higher) and O₂ molecules."]}}, {"method": "HSE06+D3", "program": "our DFT code", "values": {"formation energy": -2.969}, "minus_measured": {"formation energy": 0.262}, "volume_above_measured_percent": -1.6, "magnetic_order": "ferromagnetic, undecided", "vCPU_hours": 17, "longest_run": "Our DFT code, HSE06+D3 single point (48 atoms, 12 k-points, spin-polarised): 14 min on 32 vCPUs (AMD EPYC)", "notes_on_the_results": {"notes": ["Its formation energy is from distorted bcc Eu (space group Cmme, antiferromagnetic in the lowest state that our search found in HSE06+D3), black P (space group Cmce; measured enthalpies start from red P or else from white P, which lies higher) and O₂ molecules."]}}, {"method": "HSEsol", "program": "our DFT code", "values": {"formation energy": -2.972}, "minus_measured": {"formation energy": 0.259}, "volume_above_measured_percent": -1.9, "magnetic_order": "ferromagnetic, undecided", "vCPU_hours": 78, "longest_run": "Our DFT code, HSEsol relaxation (48 atoms, 12 k-points, spin-polarised, 7 steps): 70 min on 32 vCPUs (AMD EPYC)", "notes_on_the_results": {"notes": ["Its formation energy is from distorted bcc Eu (space group Cmme, antiferromagnetic in the lowest state that our search found in HSEsol), black P (space group Cmce; measured enthalpies start from red P or else from white P, which lies higher) and O₂ molecules."]}}, {"method": "PBE0", "program": "our DFT code", "values": {"formation energy": -2.874}, "minus_measured": {"formation energy": 0.357}, "volume_above_measured_percent": 0.9, "magnetic_order": "ferromagnetic, undecided", "vCPU_hours": 24, "longest_run": "Our DFT code, PBE0 single point (48 atoms, 12 k-points, spin-polarised): 26 min on 32 vCPUs (AMD EPYC)", "notes_on_the_results": {"notes": ["Its formation energy is from distorted bcc Eu (space group Cmme, antiferromagnetic in the lowest state that our search found in PBE0), black P (space group Cmce; measured enthalpies start from red P or else from white P, which lies higher) and O₂ molecules."]}}, {"method": "r²SCAN0", "program": "our DFT code", "values": {"formation energy": -3.071}, "minus_measured": {"formation energy": 0.16}, "volume_above_measured_percent": -0.7, "magnetic_order": "ferromagnetic, undecided", "vCPU_hours": 17, "longest_run": "Our DFT code, r²SCAN0 single point (48 atoms, 12 k-points, spin-polarised): 12 min on 32 vCPUs (AMD EPYC)", "notes_on_the_results": {"notes": ["Its formation energy is from distorted bcc Eu (space group Cmme, antiferromagnetic in the lowest state that our search found in r²SCAN0), black P (space group Cmce; measured enthalpies start from red P or else from white P, which lies higher) and O₂ molecules."]}}, {"method": "r²SCANh", "program": "our DFT code", "values": {"formation energy": -3.011}, "minus_measured": {"formation energy": 0.22}, "volume_above_measured_percent": 0.1, "magnetic_order": "ferromagnetic, undecided", "vCPU_hours": 15, "longest_run": "Our DFT code, r²SCANh single point (48 atoms, 12 k-points, spin-polarised): 11 min on 32 vCPUs (AMD EPYC)", "notes_on_the_results": {"notes": ["Its formation energy is from distorted bcc Eu (space group Cmme, antiferromagnetic in the lowest state that our search found in r²SCANh), black P (space group Cmce; measured enthalpies start from red P or else from white P, which lies higher) and O₂ molecules."]}}]}, "without_a_value": [{"methods": ["AM05 in VASP"], "why": "It ran, and gave no value of this that we count. Its report says: Elemental O couldn't be calculated in AM05, so there is no formation energy."}, {"methods": ["SCAN in VASP"], "why": "Our set-up doesn't run it."}, {"methods": ["revTPSS in VASP"], "why": "Our set-up doesn't run it."}, {"methods": ["MS2 in VASP"], "why": "Our set-up doesn't run it."}, {"methods": ["OFR2 in VASP"], "why": "Our set-up doesn't run it."}]}